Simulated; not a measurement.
{"formula": "Mg", "space_group": "P6_3/mmc", "property": "cell", "units": {"volume": "Å³ per atom", "a": "Å", "c": "Å"}, "notes": ["The measured volume is a single paper's, mostly at room temperature, and other papers' can differ from it by 1 or 2%.", "A calculated cell leaves out zero-point and thermal expansion, unless its method names them.", "The starting structure is a measured one from the Crystallography Open Database, with 2 atoms in the primitive cell.", "A method without structure_from relaxed the crystal itself. Its time sums all of its runs on this crystal, with any search of magnetic orders. A method with structure_from starts from that ground state, whose runs its time leaves out, and so does one with relaxed_again_from, which then relaxes the crystal by its own method. Runs on elements and free atoms, which many crystals share, are mostly left out too. Machines differ, so like runs' times can differ severalfold. K-points are counted before symmetry."], "measured": [{"quantity": "volume", "value": 23.23, "conditions": "at 298 K", "source": "Straumanis, Journal of Applied Physics, 1949; COD 9012001"}, {"quantity": "a", "value": 3.209, "conditions": "at 298 K", "source": "Straumanis, Journal of Applied Physics, 1949; COD 9012001"}, {"quantity": "c", "value": 5.21, "conditions": "at 298 K", "source": "Straumanis, Journal of Applied Physics, 1949; COD 9012001"}], "calculated": {"the local density approximation": [{"method": "LDA", "program": "our DFT code", "values": {"volume": 21.61, "a": 3.132, "c": 5.087}, "minus_measured": {"volume": -1.62, "a": -0.077, "c": -0.123}, "volume_above_measured_percent": -7.0, "vCPU_hours": 0.016, "longest_run": "Our DFT code, LDA relaxation (2 atoms, 5,733 k-points, 5 steps): 7 s on 4 vCPUs (AMD EPYC)"}], "GGAs": [{"method": "AM05", "program": "VASP 6.6.1", "values": {"volume": 22.6, "a": 3.169, "c": 5.196}, "minus_measured": {"volume": -0.63, "a": -0.04, "c": -0.014}, "volume_above_measured_percent": -2.7}, {"method": "BLYP", "program": "our DFT code", "values": {"volume": 23.45, "a": 3.218, "c": 5.231}, "minus_measured": {"volume": 0.22, "a": 0.009, "c": 0.021}, "volume_above_measured_percent": 0.9, "vCPU_hours": 0.016, "longest_run": "Our DFT code, BLYP relaxation (2 atoms, 5,733 k-points, 4 steps): 7 s on 4 vCPUs (AMD EPYC)"}, {"method": "PBE", "program": "our DFT code", "values": {"volume": 22.95, "a": 3.195, "c": 5.19}, "minus_measured": {"volume": -0.28, "a": -0.014, "c": -0.02}, "volume_above_measured_percent": -1.2, "vCPU_hours": 0.014, "longest_run": "Our DFT code, PBE relaxation (2 atoms, 5,733 k-points, 5 steps): 7 s on 4 vCPUs (AMD EPYC)"}, {"method": "PBEsol", "program": "our DFT code", "values": {"volume": 22.51, "a": 3.175, "c": 5.157}, "minus_measured": {"volume": -0.72, "a": -0.034, "c": -0.053}, "volume_above_measured_percent": -3.1, "vCPU_hours": 0.014, "longest_run": "Our DFT code, PBEsol relaxation (2 atoms, 5,733 k-points, 5 steps): 7 s on 4 vCPUs (AMD EPYC)"}, {"method": "revPBE", "program": "our DFT code", "values": {"volume": 23.56, "a": 3.224, "c": 5.236}, "minus_measured": {"volume": 0.33, "a": 0.015, "c": 0.026}, "volume_above_measured_percent": 1.4, "vCPU_hours": 0.014, "longest_run": "Our DFT code, revPBE relaxation (2 atoms, 5,733 k-points, 5 steps): 7 s on 4 vCPUs (AMD EPYC)"}, {"method": "RPBE", "program": "our DFT code", "values": {"volume": 23.71, "a": 3.23, "c": 5.247}, "minus_measured": {"volume": 0.48, "a": 0.021, "c": 0.037}, "volume_above_measured_percent": 2.0, "vCPU_hours": 0.013, "longest_run": "Our DFT code, RPBE relaxation (2 atoms, 5,733 k-points, 4 steps): 6 s on 4 vCPUs (AMD EPYC)"}, {"method": "PBEsol, at 300 K with vibrations, on the crystal relaxed again in that", "program": "Our DFT code; the learned potential PET-OMAD; the learned potential PET-MAD; the learned potential PET-OMat", "relaxed_again_from": "r²SCAN", "calculation": "quasi-harmonic phonons", "notes": ["Learned potentials only chose its wavevectors and screened its stability."], "values": {"volume": 23.07}, "details": {"volume": "and 22.51 without them"}, "minus_measured": {"volume": -0.16}, "vCPU_hours": 0.24, "longest_run": "Our DFT code, PBEsol single point (8 atoms, 192 k-points, 551 eV cutoff): 10 s on 4 vCPUs (AMD EPYC)"}], "GGAs with dispersion forces": [{"method": "BEEF-vdW", "program": "VASP 6.6.1", "values": {"volume": 23.0, "a": 3.186, "c": 5.232}, "minus_measured": {"volume": -0.23, "a": -0.023, "c": 0.022}, "volume_above_measured_percent": -1.0}, {"method": "optB86b-vdW", "program": "VASP 6.6.1", "values": {"volume": 22.74, "a": 3.174, "c": 5.212}, "minus_measured": {"volume": -0.49, "a": -0.035, "c": 0.002}, "volume_above_measured_percent": -2.1}, {"method": "optB88-vdW", "program": "VASP 6.6.1", "values": {"volume": 22.77, "a": 3.173, "c": 5.223}, "minus_measured": {"volume": -0.46, "a": -0.036, "c": 0.013}, "volume_above_measured_percent": -2.0}, {"method": "PBE+D3", "program": "our DFT code", "values": {"volume": 21.72, "a": 3.138, "c": 5.094}, "minus_measured": {"volume": -1.51, "a": -0.071, "c": -0.116}, "volume_above_measured_percent": -6.5, "vCPU_hours": 0.016, "longest_run": "Our DFT code, PBE+D3 relaxation (2 atoms, 5,733 k-points, 5 steps): 6 s on 4 vCPUs (AMD EPYC)"}, {"method": "rev-vdW-DF2", "program": "VASP 6.6.1", "values": {"volume": 22.79, "a": 3.176, "c": 5.216}, "minus_measured": {"volume": -0.44, "a": -0.033, "c": 0.006}, "volume_above_measured_percent": -1.9}, {"method": "revPBE+D3", "program": "our DFT code", "values": {"volume": 21.23, "a": 3.115, "c": 5.055}, "minus_measured": {"volume": -2.0, "a": -0.094, "c": -0.155}, "volume_above_measured_percent": -8.6, "vCPU_hours": 0.016, "longest_run": "Our DFT code, revPBE+D3 relaxation (2 atoms, 2,560 k-points, 5 steps): 5 s on 4 vCPUs (AMD EPYC)"}, {"method": "rVV10", "program": "VASP 6.6.1", "values": {"volume": 22.53, "a": 3.166, "c": 5.192}, "minus_measured": {"volume": -0.7, "a": -0.043, "c": -0.018}, "volume_above_measured_percent": -3.0}, {"method": "vdW-DF-cx", "program": "VASP 6.6.1", "values": {"volume": 22.97, "a": 3.186, "c": 5.228}, "minus_measured": {"volume": -0.26, "a": -0.023, "c": 0.018}, "volume_above_measured_percent": -1.1}, {"method": "vdW-DF2", "program": "VASP 6.6.1", "values": {"volume": 23.13, "a": 3.193, "c": 5.24}, "minus_measured": {"volume": -0.1, "a": -0.016, "c": 0.03}, "volume_above_measured_percent": -0.4}, {"method": "vdW-DF3-opt2", "program": "VASP 6.6.1", "values": {"volume": 22.66, "a": 3.17, "c": 5.207}, "minus_measured": {"volume": -0.57, "a": -0.039, "c": -0.003}, "volume_above_measured_percent": -2.4}], "meta-GGAs": [{"method": "LAK", "program": "VASP 6.6.1", "values": {"volume": 22.32, "a": 3.154, "c": 5.182}, "minus_measured": {"volume": -0.91, "a": -0.055, "c": -0.028}, "volume_above_measured_percent": -3.9}, {"method": "MS2", "program": "VASP 6.6.1", "values": {"volume": 22.5, "a": 3.153, "c": 5.228}, "minus_measured": {"volume": -0.73, "a": -0.056, "c": 0.018}, "volume_above_measured_percent": -3.2}, {"method": "OFR2", "program": "VASP 6.6.1", "values": {"volume": 22.01, "a": 3.142, "c": 5.15}, "minus_measured": {"volume": -1.22, "a": -0.067, "c": -0.06}, "volume_above_measured_percent": -5.3}, {"method": "revTPSS", "program": "VASP 6.6.1", "values": {"volume": 22.64, "a": 3.171, "c": 5.201}, "minus_measured": {"volume": -0.59, "a": -0.038, "c": -0.009}, "volume_above_measured_percent": -2.5}, {"method": "r²SCAN", "program": "our DFT code", "values": {"volume": 22.58, "a": 3.18, "c": 5.156}, "minus_measured": {"volume": -0.65, "a": -0.029, "c": -0.054}, "volume_above_measured_percent": -2.8, "vCPU_hours": 0.031, "longest_run": "Our DFT code, r²SCAN relaxation (2 atoms, 5,733 k-points, 4 steps): 13 s on 4 vCPUs (Intel Xeon)"}, {"method": "r²SCAN", "program": "VASP 6.6.1", "values": {"volume": 22.44, "a": 3.161, "c": 5.185}, "minus_measured": {"volume": -0.79, "a": -0.048, "c": -0.025}, "volume_above_measured_percent": -3.4}, {"method": "r²SCAN+D3", "program": "our DFT code", "values": {"volume": 22.01, "a": 3.154, "c": 5.111}, "minus_measured": {"volume": -1.22, "a": -0.055, "c": -0.099}, "volume_above_measured_percent": -5.3, "vCPU_hours": 0.027, "longest_run": "Our DFT code, r²SCAN+D3 relaxation (2 atoms, 5,733 k-points, 4 steps): 9 s on 4 vCPUs (AMD EPYC)"}, {"method": "r²SCAN+D4", "program": "our DFT code", "values": {"volume": 22.47, "a": 3.175, "c": 5.147}, "minus_measured": {"volume": -0.76, "a": -0.034, "c": -0.063}, "volume_above_measured_percent": -3.3, "vCPU_hours": 0.027, "longest_run": "Our DFT code, r²SCAN+D4 relaxation (2 atoms, 5,733 k-points, 4 steps): 10 s on 4 vCPUs (AMD EPYC)"}, {"method": "r²SCAN+rVV10", "program": "our DFT code", "values": {"volume": 22.47, "a": 3.175, "c": 5.147}, "minus_measured": {"volume": -0.76, "a": -0.034, "c": -0.063}, "volume_above_measured_percent": -3.3, "vCPU_hours": 0.094, "longest_run": "Our DFT code, r²SCAN+rVV10 relaxation (2 atoms, 5,733 k-points, 4 steps): 17 s on 16 vCPUs (AMD EPYC)"}, {"method": "r²SCAN-L", "program": "VASP 6.6.1", "values": {"volume": 21.84, "a": 3.133, "c": 5.138}, "minus_measured": {"volume": -1.39, "a": -0.076, "c": -0.072}, "volume_above_measured_percent": -6.0}, {"method": "SCAN", "program": "VASP 6.6.1", "values": {"volume": 22.5, "a": 3.156, "c": 5.216}, "minus_measured": {"volume": -0.73, "a": -0.053, "c": 0.006}, "volume_above_measured_percent": -3.1}, {"method": "r²SCAN, at 300 K with vibrations", "program": "Our DFT code; the learned potential PET-OMAD; the learned potential PET-MAD; the learned potential PET-OMat", "structure_from": "r²SCAN", "calculation": "quasi-harmonic phonons", "notes": ["Learned potentials only chose its wavevectors and screened its stability."], "values": {"volume": 23.07}, "details": {"volume": "and 22.58 without them"}, "minus_measured": {"volume": -0.16}, "vCPU_hours": 0.36, "longest_run": "Our DFT code, r²SCAN single point (8 atoms, 180 k-points, 550 eV cutoff): 20 s on 4 vCPUs (AMD EPYC)"}], "hybrid functionals": [{"method": "B3LYP", "program": "our DFT code", "values": {"volume": 22.97, "a": 3.222, "c": 5.11}, "minus_measured": {"volume": -0.26, "a": 0.013, "c": -0.1}, "volume_above_measured_percent": -1.1, "vCPU_hours": 0.19, "longest_run": "Our DFT code, B3LYP relaxation (2 atoms, 1,152 k-points, 4 steps): 36 s on 16 vCPUs (AMD EPYC)"}, {"method": "HSE06", "program": "our DFT code", "values": {"volume": 22.85, "a": 3.213, "c": 5.113}, "minus_measured": {"volume": -0.38, "a": 0.004, "c": -0.097}, "volume_above_measured_percent": -1.6, "vCPU_hours": 0.17, "longest_run": "Our DFT code, HSE06 relaxation (2 atoms, 1,152 k-points, 4 steps): 31 s on 16 vCPUs (AMD EPYC)"}, {"method": "HSE06+D3", "program": "our DFT code", "values": {"volume": 21.29, "a": 3.136, "c": 5.001}, "minus_measured": {"volume": -1.94, "a": -0.073, "c": -0.209}, "volume_above_measured_percent": -8.3, "vCPU_hours": 0.26, "longest_run": "Our DFT code, HSE06+D3 relaxation (2 atoms, 1,152 k-points, 4 steps): 36 s on 16 vCPUs (AMD EPYC)"}, {"method": "HSEsol", "program": "our DFT code", "values": {"volume": 22.54, "a": 3.197, "c": 5.091}, "minus_measured": {"volume": -0.69, "a": -0.012, "c": -0.119}, "volume_above_measured_percent": -3.0, "vCPU_hours": 0.19, "longest_run": "Our DFT code, HSEsol relaxation (2 atoms, 1,152 k-points, 4 steps): 36 s on 16 vCPUs (AMD EPYC)"}, {"method": "PBE0", "program": "our DFT code", "values": {"volume": 22.71, "a": 3.197, "c": 5.13}, "minus_measured": {"volume": -0.52, "a": -0.012, "c": -0.08}, "volume_above_measured_percent": -2.3, "vCPU_hours": 0.21, "longest_run": "Our DFT code, PBE0 relaxation (2 atoms, 1,152 k-points, 4 steps): 39 s on 16 vCPUs (AMD EPYC)"}, {"method": "r²SCAN0", "program": "our DFT code", "values": {"volume": 22.55, "a": 3.188, "c": 5.124}, "minus_measured": {"volume": -0.68, "a": -0.021, "c": -0.086}, "volume_above_measured_percent": -2.9, "vCPU_hours": 0.2, "longest_run": "Our DFT code, r²SCAN0 relaxation (2 atoms, 1,152 k-points, 4 steps): 38 s on 16 vCPUs (AMD EPYC)"}, {"method": "r²SCANh", "program": "our DFT code", "values": {"volume": 22.55, "a": 3.2, "c": 5.087}, "minus_measured": {"volume": -0.68, "a": -0.009, "c": -0.123}, "volume_above_measured_percent": -2.9, "vCPU_hours": 0.34, "longest_run": "Our DFT code, r²SCANh relaxation (2 atoms, 1,152 k-points, 8 steps): 69 s on 16 vCPUs (AMD EPYC)"}]}, "without_a_value": [{"methods": ["AFQMC on the volume, on r²SCAN in our DFT code"], "why": "Our set-up doesn't run it: As it's set up here, AFQMC walks closed shells at one k-point, so it takes only an insulator without moments, and this crystal isn't one."}]}